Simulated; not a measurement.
{"formula": "CuP2", "space_group": "P2_1/c", "property": "cell", "units": {"volume": "Å³ per atom", "a": "Å", "b": "Å", "c": "Å", "β": "degrees"}, "notes": ["The measured volume is a single paper's, mostly at room temperature, and other papers' can differ from it by 1 or 2%.", "A calculated cell leaves out zero-point and thermal expansion, unless its method names them.", "The starting structure is a measured one from the Crystallography Open Database, with 12 atoms in the primitive cell.", "The measured cell has been carried to the calculated one's setting, which needn't be its paper's.", "A method without structure_from relaxed the crystal itself. Its time sums all of its runs on this crystal, with any search of magnetic orders. A method with structure_from starts from that ground state, whose runs its time leaves out, and so does one with relaxed_again_from, which then relaxes the crystal by its own method. Runs on elements and free atoms, which many crystals share, are mostly left out too. Machines differ, so like runs' times can differ severalfold. K-points are counted before symmetry."], "measured": [{"quantity": "volume", "value": 16.14, "conditions": "at an unlisted temperature", "source": "Acta Chemica Scandinavica 19, 229, 1965; COD 1541349"}, {"quantity": "a", "value": 5.802, "conditions": "at an unlisted temperature", "source": "Acta Chemica Scandinavica 19, 229, 1965; COD 1541349"}, {"quantity": "b", "value": 4.807, "conditions": "at an unlisted temperature", "source": "Acta Chemica Scandinavica 19, 229, 1965; COD 1541349"}, {"quantity": "c", "value": 7.525, "conditions": "at an unlisted temperature", "source": "Acta Chemica Scandinavica 19, 229, 1965; COD 1541349"}, {"quantity": "β", "value": 112.68, "conditions": "at an unlisted temperature", "source": "Acta Chemica Scandinavica 19, 229, 1965; COD 1541349"}], "calculated": {"the local density approximation": [{"method": "LDA", "program": "our DFT code", "values": {"volume": 15.22, "a": 5.685, "b": 4.722, "c": 7.375, "β": 112.67}, "minus_measured": {"volume": -0.92, "a": -0.117, "b": -0.085, "c": -0.15, "β": -0.01}, "volume_above_measured_percent": -5.7, "vCPU_hours": 0.11, "longest_run": "Our DFT code, LDA relaxation (12 atoms, 96 k-points, 7 steps): 14 s on 4 vCPUs (AMD EPYC)"}], "GGAs": [{"method": "AM05", "program": "VASP 6.6.1", "values": {"volume": 15.58, "a": 5.741, "b": 4.758, "c": 7.429, "β": 112.83}, "minus_measured": {"volume": -0.56, "a": -0.061, "b": -0.049, "c": -0.096, "β": 0.15}, "volume_above_measured_percent": -3.4}, {"method": "BLYP", "program": "our DFT code", "values": {"volume": 18.27, "a": 5.721, "b": 5.042, "c": 8.027, "β": 108.76}, "minus_measured": {"volume": 2.13, "a": -0.081, "b": 0.235, "c": 0.502, "β": -3.92}, "volume_above_measured_percent": 13.2, "vCPU_hours": 0.14, "longest_run": "Our DFT code, BLYP relaxation (12 atoms, 48 k-points, 10 steps): 15 s on 4 vCPUs (AMD EPYC)"}, {"method": "PBE", "program": "VASP 6.6.1", "values": {"volume": 16.32, "a": 5.811, "b": 4.833, "c": 7.553, "β": 112.55}, "minus_measured": {"volume": 0.18, "a": 0.009, "b": 0.026, "c": 0.028, "β": -0.13}, "volume_above_measured_percent": 1.2}, {"method": "PBE", "program": "our DFT code", "values": {"volume": 16.3, "a": 5.811, "b": 4.831, "c": 7.549, "β": 112.6}, "minus_measured": {"volume": 0.16, "a": 0.009, "b": 0.024, "c": 0.024, "β": -0.08}, "volume_above_measured_percent": 1.0, "vCPU_hours": 0.076, "longest_run": "Our DFT code, PBE single point (12 atoms, 200 k-points): 11 s on 4 vCPUs (AMD EPYC)"}, {"method": "PBEsol", "program": "our DFT code", "values": {"volume": 15.59, "a": 5.737, "b": 4.76, "c": 7.432, "β": 112.79}, "minus_measured": {"volume": -0.55, "a": -0.065, "b": -0.047, "c": -0.093, "β": 0.11}, "volume_above_measured_percent": -3.4, "vCPU_hours": 0.11, "longest_run": "Our DFT code, PBEsol single point (12 atoms, 240 k-points): 14 s on 4 vCPUs (AMD EPYC)"}, {"method": "PBEsol", "program": "VASP 6.6.1", "values": {"volume": 15.62, "a": 5.743, "b": 4.763, "c": 7.434, "β": 112.84}, "minus_measured": {"volume": -0.52, "a": -0.059, "b": -0.044, "c": -0.091, "β": 0.16}, "volume_above_measured_percent": -3.2}, {"method": "revPBE", "program": "our DFT code", "values": {"volume": 16.64, "a": 5.849, "b": 4.863, "c": 7.602, "β": 112.55}, "minus_measured": {"volume": 0.5, "a": 0.047, "b": 0.056, "c": 0.077, "β": -0.13}, "volume_above_measured_percent": 3.1, "vCPU_hours": 0.086, "longest_run": "Our DFT code, revPBE relaxation (12 atoms, 48 k-points, 8 steps): 13 s on 4 vCPUs (AMD EPYC)"}, {"method": "RPBE", "program": "our DFT code", "values": {"volume": 16.78, "a": 5.864, "b": 4.877, "c": 7.623, "β": 112.53}, "minus_measured": {"volume": 0.64, "a": 0.062, "b": 0.07, "c": 0.098, "β": -0.15}, "volume_above_measured_percent": 4.0, "vCPU_hours": 0.096, "longest_run": "Our DFT code, RPBE single point (12 atoms, 200 k-points): 13 s on 4 vCPUs (AMD EPYC)"}], "GGAs with dispersion forces": [{"method": "BEEF-vdW", "program": "VASP 6.6.1", "values": {"volume": 16.61, "a": 5.832, "b": 4.866, "c": 7.597, "β": 112.42}, "minus_measured": {"volume": 0.47, "a": 0.03, "b": 0.059, "c": 0.072, "β": -0.26}, "volume_above_measured_percent": 2.9}, {"method": "optB86b-vdW", "program": "VASP 6.6.1", "values": {"volume": 16.09, "a": 5.787, "b": 4.813, "c": 7.514, "β": 112.67}, "minus_measured": {"volume": -0.05, "a": -0.015, "b": 0.006, "c": -0.011, "β": -0.01}, "volume_above_measured_percent": -0.3}, {"method": "optB88-vdW", "program": "VASP 6.6.1", "values": {"volume": 16.49, "a": 5.814, "b": 4.853, "c": 7.586, "β": 112.41}, "minus_measured": {"volume": 0.35, "a": 0.012, "b": 0.046, "c": 0.061, "β": -0.27}, "volume_above_measured_percent": 2.2}, {"method": "PBE+D3", "program": "our DFT code", "values": {"volume": 15.53, "a": 5.744, "b": 4.752, "c": 7.42, "β": 113.01}, "minus_measured": {"volume": -0.61, "a": -0.058, "b": -0.055, "c": -0.105, "β": 0.33}, "volume_above_measured_percent": -3.7, "vCPU_hours": 0.12, "longest_run": "Our DFT code, PBE+D3 single point with band energies (12 atoms, 144 k-points, bands at 178 k-points): 14 s on 16 vCPUs (Intel Xeon)"}, {"method": "rev-vdW-DF2", "program": "VASP 6.6.1", "values": {"volume": 16.15, "a": 5.791, "b": 4.82, "c": 7.523, "β": 112.62}, "minus_measured": {"volume": 0.01, "a": -0.011, "b": 0.013, "c": -0.002, "β": -0.06}, "volume_above_measured_percent": 0.1}, {"method": "revPBE+D3", "program": "our DFT code", "values": {"volume": 15.08, "a": 5.722, "b": 4.703, "c": 7.334, "β": 113.48}, "minus_measured": {"volume": -1.06, "a": -0.08, "b": -0.104, "c": -0.191, "β": 0.8}, "volume_above_measured_percent": -6.5, "vCPU_hours": 0.13, "longest_run": "Our DFT code, revPBE+D3 single point with band energies (12 atoms, 144 k-points, bands at 215 k-points): 15 s on 16 vCPUs (Intel Xeon)"}, {"method": "rVV10", "program": "VASP 6.6.1", "values": {"volume": 16.76, "a": 5.826, "b": 4.88, "c": 7.639, "β": 112.21}, "minus_measured": {"volume": 0.62, "a": 0.024, "b": 0.073, "c": 0.114, "β": -0.47}, "volume_above_measured_percent": 3.8}, {"method": "vdW-DF-cx", "program": "VASP 6.6.1", "values": {"volume": 15.84, "a": 5.765, "b": 4.786, "c": 7.471, "β": 112.82}, "minus_measured": {"volume": -0.3, "a": -0.037, "b": -0.021, "c": -0.054, "β": 0.14}, "volume_above_measured_percent": -1.9}, {"method": "vdW-DF2", "program": "VASP 6.6.1", "caution": "Some of these results are doubtful; see the notes after them.", "values": {"volume": 18.79, "a": 5.756, "b": 5.101, "c": 8.094, "β": 108.39}, "minus_measured": {"volume": 2.65, "a": -0.046, "b": 0.294, "c": 0.569, "β": -4.29}, "volume_above_measured_percent": 16.5, "notes_on_the_results": {"notes": ["Its relaxation moved far from the starting structure, so its bonding may differ from the real crystal's."]}}, {"method": "vdW-DF3-opt2", "program": "VASP 6.6.1", "values": {"volume": 16.08, "a": 5.784, "b": 4.812, "c": 7.511, "β": 112.64}, "minus_measured": {"volume": -0.06, "a": -0.018, "b": 0.005, "c": -0.014, "β": -0.04}, "volume_above_measured_percent": -0.4}], "meta-GGAs": [{"method": "LAK", "program": "VASP 6.6.1", "values": {"volume": 16.77, "a": 5.846, "b": 4.868, "c": 7.636, "β": 112.22}, "minus_measured": {"volume": 0.63, "a": 0.044, "b": 0.061, "c": 0.111, "β": -0.46}, "volume_above_measured_percent": 3.9}, {"method": "MS2", "program": "VASP 6.6.1", "values": {"volume": 15.77, "a": 5.761, "b": 4.772, "c": 7.462, "β": 112.72}, "minus_measured": {"volume": -0.37, "a": -0.041, "b": -0.035, "c": -0.063, "β": 0.04}, "volume_above_measured_percent": -2.3}, {"method": "OFR2", "program": "VASP 6.6.1", "values": {"volume": 15.85, "a": 5.755, "b": 4.788, "c": 7.477, "β": 112.58}, "minus_measured": {"volume": -0.29, "a": -0.047, "b": -0.019, "c": -0.048, "β": -0.1}, "volume_above_measured_percent": -1.8}, {"method": "revTPSS", "program": "VASP 6.6.1", "values": {"volume": 15.67, "a": 5.762, "b": 4.775, "c": 7.429, "β": 113.05}, "minus_measured": {"volume": -0.47, "a": -0.04, "b": -0.032, "c": -0.096, "β": 0.37}, "volume_above_measured_percent": -2.9}, {"method": "r²SCAN", "program": "our DFT code", "values": {"volume": 15.98, "a": 5.769, "b": 4.793, "c": 7.506, "β": 112.53}, "minus_measured": {"volume": -0.16, "a": -0.033, "b": -0.014, "c": -0.019, "β": -0.15}, "volume_above_measured_percent": -1.0, "vCPU_hours": 0.087, "longest_run": "Our DFT code, r²SCAN single point (12 atoms, 200 k-points): 15 s on 4 vCPUs (Intel Xeon)"}, {"method": "r²SCAN", "program": "VASP 6.6.1", "values": {"volume": 15.96, "a": 5.764, "b": 4.792, "c": 7.505, "β": 112.48}, "minus_measured": {"volume": -0.18, "a": -0.038, "b": -0.015, "c": -0.02, "β": -0.2}, "volume_above_measured_percent": -1.1}, {"method": "r²SCAN", "program": "ABINIT 10.8.3", "values": {"volume": 16.01, "a": 5.772, "b": 4.796, "c": 7.513, "β": 112.51}, "minus_measured": {"volume": -0.13, "a": -0.03, "b": -0.011, "c": -0.012, "β": -0.17}, "volume_above_measured_percent": -0.8}, {"method": "r²SCAN+D3", "program": "our DFT code", "values": {"volume": 15.64, "a": 5.738, "b": 4.758, "c": 7.453, "β": 112.69}, "minus_measured": {"volume": -0.5, "a": -0.064, "b": -0.049, "c": -0.072, "β": 0.01}, "volume_above_measured_percent": -3.0, "vCPU_hours": 0.12, "longest_run": "Our DFT code, r²SCAN+D3 single point (12 atoms, 216 k-points): 18 s on 4 vCPUs (AMD EPYC)"}, {"method": "r²SCAN+D4", "program": "our DFT code", "values": {"volume": 15.75, "a": 5.747, "b": 4.769, "c": 7.47, "β": 112.64}, "minus_measured": {"volume": -0.39, "a": -0.055, "b": -0.038, "c": -0.055, "β": -0.04}, "volume_above_measured_percent": -2.4, "vCPU_hours": 0.15, "longest_run": "Our DFT code, r²SCAN+D4 single point (12 atoms, 216 k-points): 16 s on 4 vCPUs (AMD EPYC)"}, {"method": "r²SCAN+rVV10", "program": "our DFT code", "values": {"volume": 15.81, "a": 5.754, "b": 4.776, "c": 7.48, "β": 112.61}, "minus_measured": {"volume": -0.33, "a": -0.048, "b": -0.031, "c": -0.045, "β": -0.07}, "volume_above_measured_percent": -2.0, "vCPU_hours": 0.13, "longest_run": "Our DFT code, r²SCAN+rVV10 single point (12 atoms, 48 k-points, spin-polarised): 8 s on 4 vCPUs (AMD EPYC)"}, {"method": "r²SCAN-L", "program": "VASP 6.6.1", "values": {"volume": 16.19, "a": 5.787, "b": 4.821, "c": 7.532, "β": 112.41}, "minus_measured": {"volume": 0.05, "a": -0.015, "b": 0.014, "c": 0.007, "β": -0.27}, "volume_above_measured_percent": 0.3}, {"method": "SCAN", "program": "VASP 6.6.1", "values": {"volume": 15.81, "a": 5.748, "b": 4.771, "c": 7.488, "β": 112.44}, "minus_measured": {"volume": -0.33, "a": -0.054, "b": -0.036, "c": -0.037, "β": -0.24}, "volume_above_measured_percent": -2.0}], "hybrid functionals": [{"method": "B3LYP", "program": "our DFT code", "values": {"volume": 17.2, "a": 5.87, "b": 4.91, "c": 7.712, "β": 111.79}, "minus_measured": {"volume": 1.06, "a": 0.068, "b": 0.103, "c": 0.187, "β": -0.89}, "volume_above_measured_percent": 6.6, "vCPU_hours": 0.4, "longest_run": "Our DFT code, B3LYP relaxation (12 atoms, 30 k-points, 6 steps): 38 s on 16 vCPUs (AMD EPYC)"}, {"method": "HSE06", "program": "our DFT code", "values": {"volume": 16.2, "a": 5.809, "b": 4.814, "c": 7.531, "β": 112.59}, "minus_measured": {"volume": 0.06, "a": 0.007, "b": 0.007, "c": 0.006, "β": -0.09}, "volume_above_measured_percent": 0.4, "vCPU_hours": 0.39, "longest_run": "Our DFT code, HSE06 single point with band energies (12 atoms, 80 k-points, bands at 8 k-points): 32 s on 16 vCPUs (Intel Xeon)"}, {"method": "HSE06+D3", "program": "our DFT code", "values": {"volume": 15.37, "a": 5.731, "b": 4.726, "c": 7.399, "β": 113}, "minus_measured": {"volume": -0.77, "a": -0.071, "b": -0.081, "c": -0.126, "β": 0.32}, "volume_above_measured_percent": -4.7, "vCPU_hours": 0.49, "longest_run": "Our DFT code, HSE06+D3 relaxation (12 atoms, 30 k-points, 6 steps): 34 s on 16 vCPUs (Intel Xeon)"}, {"method": "HSEsol", "program": "our DFT code", "values": {"volume": 15.72, "a": 5.75, "b": 4.764, "c": 7.462, "β": 112.61}, "minus_measured": {"volume": -0.42, "a": -0.052, "b": -0.043, "c": -0.063, "β": -0.07}, "volume_above_measured_percent": -2.6, "vCPU_hours": 1.4, "longest_run": "Our DFT code, HSEsol single point with band energies (12 atoms, 80 k-points, bands at 7 k-points): 2.8 min on 16 vCPUs (Intel Xeon)"}, {"method": "PBE0", "program": "our DFT code", "values": {"volume": 16.19, "a": 5.805, "b": 4.812, "c": 7.53, "β": 112.55}, "minus_measured": {"volume": 0.05, "a": 0.003, "b": 0.005, "c": 0.005, "β": -0.13}, "volume_above_measured_percent": 0.3, "vCPU_hours": 0.56, "longest_run": "Our DFT code, PBE0 single point with band energies (12 atoms, 80 k-points, bands at 8 k-points): 66 s on 16 vCPUs (Intel Xeon)"}, {"method": "r²SCAN0", "program": "our DFT code", "values": {"volume": 16.05, "a": 5.783, "b": 4.795, "c": 7.515, "β": 112.47}, "minus_measured": {"volume": -0.09, "a": -0.019, "b": -0.012, "c": -0.01, "β": -0.21}, "volume_above_measured_percent": -0.5, "vCPU_hours": 0.41, "longest_run": "Our DFT code, r²SCAN0 relaxation (12 atoms, 30 k-points, 6 steps): 30 s on 16 vCPUs (AMD EPYC)"}, {"method": "r²SCANh", "program": "our DFT code", "values": {"volume": 15.99, "a": 5.77, "b": 4.791, "c": 7.513, "β": 112.46}, "minus_measured": {"volume": -0.15, "a": -0.032, "b": -0.016, "c": -0.012, "β": -0.22}, "volume_above_measured_percent": -0.9, "vCPU_hours": 0.36, "longest_run": "Our DFT code, r²SCANh single point with band energies (12 atoms, 80 k-points, bands at 9 k-points): 30 s on 16 vCPUs (AMD EPYC)"}]}}